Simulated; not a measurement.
{"formula": "MgO", "space_group": "Fm-3m", "property": "thermal expansion", "units": {"linear thermal expansion": "10⁻⁶/K"}, "notes": ["The starting structure is a measured one from the Crystallography Open Database, with 2 atoms in the primitive cell.", "A method without structure_from relaxed the crystal itself. Its time sums all of its runs on this crystal, with any search of magnetic orders. A method with structure_from starts from that ground state, whose runs its time leaves out, and so does one with relaxed_again_from, which then relaxes the crystal by its own method. Runs on elements and free atoms, which many crystals share, are mostly left out too. Machines differ, so like runs' times can differ severalfold. K-points are counted before symmetry."], "notes_on_several_methods": [{"methods": "all", "note": "This first-order formula was chosen here over the full quasi-harmonic one because it matched measured expansions better, and this crystal may have been among those compared."}], "measured": [{"quantity": "linear thermal expansion", "value": 10.8, "conditions": "at room temperature", "source": "quoted by Schick et al., arXiv:1701.03966, 2017"}, {"quantity": "Grüneisen parameter", "value": 1.54, "conditions": "at 300 K, from expansion, elasticity and heat capacity", "source": "assessed by Pankov et al., Russian Journal of Earth Sciences, 1998"}], "calculated": {"learned potentials": [{"method": "PET-MAD, quasi-harmonic to first order, on a structure that the potential relaxed and DFT didn't, at 300 K", "program": "the learned potential PET-MAD", "relaxed_again_from": "r²SCAN", "calculation": "quasi-harmonic phonons in a learned potential", "values": {"linear thermal expansion": 11.5, "Grüneisen parameter": 1.63}, "minus_measured": {"linear thermal expansion": 0.7, "Grüneisen parameter": 0.09}, "vCPU_hours": 0.056, "longest_run": "The learned potential PET-MAD, relaxation, and quasi-harmonic phonons in supercells (2-atom unit cell): 35 s on 4 vCPUs (AMD EPYC)"}, {"method": "PET-OMAD, quasi-harmonic to first order, on a structure that the potential relaxed and DFT didn't, at 300 K", "program": "the learned potential PET-OMAD", "relaxed_again_from": "r²SCAN", "calculation": "quasi-harmonic phonons in a learned potential", "values": {"linear thermal expansion": 11.5, "Grüneisen parameter": 1.57}, "minus_measured": {"linear thermal expansion": 0.7, "Grüneisen parameter": 0.03}, "vCPU_hours": 0.046, "longest_run": "The learned potential PET-OMAD, relaxation, and quasi-harmonic phonons in supercells (2-atom unit cell): 30 s on 4 vCPUs (AMD EPYC)"}, {"method": "PET-OMat, quasi-harmonic to first order, on a structure that the potential relaxed and DFT didn't, at 300 K", "program": "the learned potential PET-OMat", "relaxed_again_from": "r²SCAN", "calculation": "quasi-harmonic phonons in a learned potential", "values": {"linear thermal expansion": 12.0, "Grüneisen parameter": 1.6}, "minus_measured": {"linear thermal expansion": 1.2, "Grüneisen parameter": 0.06}, "vCPU_hours": 0.049, "longest_run": "The learned potential PET-OMat, relaxation, and quasi-harmonic phonons in supercells (2-atom unit cell): 32 s on 4 vCPUs (AMD EPYC)"}], "GGAs": [{"method": "PBEsol, quasi-harmonic to first order, at 300 K, on the crystal relaxed again in that", "program": "The DFT code; the learned potential PET-OMAD; the learned potential PET-MAD; the learned potential PET-OMat", "relaxed_again_from": "r²SCAN", "calculation": "quasi-harmonic phonons", "notes": ["Learned potentials only chose its wavevectors and screened its stability."], "values": {"linear thermal expansion": 11.6, "Grüneisen parameter": 1.6}, "minus_measured": {"linear thermal expansion": 0.8, "Grüneisen parameter": 0.06}, "vCPU_hours": 0.15, "longest_run": "PBEsol single point (8 atoms, 128 k-points): 8 s on 4 vCPUs (Intel Xeon)"}], "meta-GGAs": [{"method": "r²SCAN, quasi-harmonic to first order, at 300 K", "program": "The DFT code; the learned potential PET-OMAD; the learned potential PET-MAD; the learned potential PET-OMat", "structure_from": "r²SCAN", "calculation": "quasi-harmonic phonons", "notes": ["Learned potentials only chose its wavevectors and screened its stability."], "values": {"linear thermal expansion": 10.7, "Grüneisen parameter": 1.58}, "minus_measured": {"linear thermal expansion": -0.1, "Grüneisen parameter": 0.04}, "vCPU_hours": 0.26, "longest_run": "r²SCAN single point (8 atoms, 128 k-points): 31 s on 4 vCPUs (Intel Xeon)"}]}}